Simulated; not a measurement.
{"formula": "TiB2", "space_group": "P6/mmm", "property": "thermal expansion", "units": {"linear thermal expansion along c": "10⁻⁶/K", "linear thermal expansion in the basal plane": "10⁻⁶/K"}, "notes": ["The starting structure is a measured one from the Crystallography Open Database, with 3 atoms in the primitive cell.", "A method without structure_from relaxed the crystal itself. Its time sums all of its runs on this crystal, with any search of magnetic orders. A method with structure_from starts from that ground state, whose runs its time leaves out, and so does one with relaxed_again_from, which then relaxes the crystal by its own method. Runs on elements and free atoms, which many crystals share, are mostly left out too. Machines differ, so like runs' times can differ severalfold. K-points are counted before symmetry."], "notes_on_several_methods": [{"methods": "all", "note": "This first-order formula was chosen here over the full quasi-harmonic one because it matched measured expansions better, and this crystal may have been among those compared."}], "measured": [{"quantity": "linear thermal expansion along c", "value": 9.3, "conditions": "along c, a mean over that range, from 300 to 1,073 K, by push-rod dilatometry, on a single crystal", "source": "Okamoto et al., Acta Materialia, 2010", "remark": "Expansion usually quickens as a crystal warms, so a value that takes in higher temperatures tends to lie above the one at 300 K."}, {"quantity": "linear thermal expansion in the basal plane", "value": 6.35, "conditions": "in the basal plane, a mean over that range, from 300 to 1,073 K, by push-rod dilatometry, on a single crystal", "source": "Okamoto et al., Acta Materialia, 2010", "remark": "Expansion usually quickens as a crystal warms, so a value that takes in higher temperatures tends to lie above the one at 300 K."}], "calculated": {"learned potentials": [{"method": "PET-MAD, quasi-harmonic to first order, on a structure that the potential relaxed and DFT didn't, at 300 K", "program": "the learned potential PET-MAD", "relaxed_again_from": "r²SCAN", "calculation": "quasi-harmonic phonons in a learned potential", "values": {"linear thermal expansion along c": 8.36, "linear thermal expansion in the basal plane": 5.74}, "vCPU_hours": 0.089, "longest_run": "The learned potential PET-MAD, relaxation, and quasi-harmonic phonons in supercells (3-atom unit cell): 65 s on 4 vCPUs (Intel Xeon)", "notes_on_the_results": {"notes": ["The axes are those of its cell in P6/mmm, with a = 3.03 and c = 3.22 Å. The values along them are very unsure: the length of our pulls alone can part two equivalent directions by 10 × 10⁻⁶/K, as it did when hcp Zr was treated as orthorhombic. It leaves out electrons, spins, defects, melting and other changes of phase, and any anharmonicity beyond the modes' shift with strain."]}}, {"method": "PET-OMAD, quasi-harmonic to first order, on a structure that the potential relaxed and DFT didn't, at 300 K", "program": "the learned potential PET-OMAD", "relaxed_again_from": "r²SCAN", "calculation": "quasi-harmonic phonons in a learned potential", "values": {"linear thermal expansion along c": 11.8, "linear thermal expansion in the basal plane": 3.07}, "vCPU_hours": 0.058, "longest_run": "The learned potential PET-OMAD, relaxation, and quasi-harmonic phonons in supercells (3-atom unit cell): 42 s on 4 vCPUs (Intel Xeon)", "notes_on_the_results": {"notes": ["The axes are those of its cell in P6/mmm, with a = 3.02 and c = 3.18 Å. The values along them are very unsure: the length of our pulls alone can part two equivalent directions by 10 × 10⁻⁶/K, as it did when hcp Zr was treated as orthorhombic."]}}, {"method": "PET-OMat, quasi-harmonic to first order, on a structure that the potential relaxed and DFT didn't, at 300 K", "program": "the learned potential PET-OMat", "relaxed_again_from": "r²SCAN", "calculation": "quasi-harmonic phonons in a learned potential", "values": {"linear thermal expansion along c": 7.73, "linear thermal expansion in the basal plane": 3.97}, "vCPU_hours": 0.057, "longest_run": "The learned potential PET-OMat, relaxation, and quasi-harmonic phonons in supercells (3-atom unit cell): 44 s on 4 vCPUs (AMD EPYC)", "notes_on_the_results": {"notes": ["The axes are those of its cell in P6/mmm, with a = 3.03 and c = 3.23 Å. The values along them are very unsure: the length of our pulls alone can part two equivalent directions by 10 × 10⁻⁶/K, as it did when hcp Zr was treated as orthorhombic. It leaves out electrons, spins, defects, melting and other changes of phase, and any anharmonicity beyond the modes' shift with strain."]}}], "GGAs": [{"method": "PBEsol, quasi-harmonic to first order, at 300 K, on the crystal relaxed again in that", "program": "The DFT code; the learned potential PET-OMAD; the learned potential PET-MAD; the learned potential PET-OMat", "relaxed_again_from": "r²SCAN", "calculation": "quasi-harmonic phonons", "notes": ["Learned potentials only chose its wavevectors and screened its stability."], "values": {"linear thermal expansion along c": 7.17, "linear thermal expansion in the basal plane": 3.72}, "vCPU_hours": 2.4, "longest_run": "PBEsol single point (18 atoms, 192 k-points): 34 s on 4 vCPUs (Intel Xeon)"}], "meta-GGAs": [{"method": "r²SCAN, quasi-harmonic to first order, at 300 K", "program": "The DFT code; the learned potential PET-OMAD; the learned potential PET-MAD; the learned potential PET-OMat", "structure_from": "r²SCAN", "calculation": "quasi-harmonic phonons", "notes": ["Learned potentials only chose its wavevectors and screened its stability."], "values": {"linear thermal expansion along c": 7.43, "linear thermal expansion in the basal plane": 3.86}, "vCPU_hours": 4.6, "longest_run": "r²SCAN single point (6 atoms, 480 k-points): 22 s on 4 vCPUs (Intel Xeon)"}]}}